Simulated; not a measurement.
{"formula": "Cu3Au", "space_group": "Pm-3m", "property": "formation and cohesive energy", "units": {"formation energy": "eV per atom", "cohesive energy": "eV per atom"}, "notes": ["A measured enthalpy of formation is usually for about 298 K, and from the elements in their standard states. It includes zero-point motion and the heat that the compound and its elements take up from 0 K, which a calculated formation energy leaves out.", "The measured volume is a single paper's, mostly at room temperature, and other papers' can differ from it by 1 or 2%.", "The starting structure is a measured one from the Crystallography Open Database, with 4 atoms in the primitive cell.", "A method without structure_from relaxed the crystal itself. Its time sums all of its runs on this crystal, with any search of magnetic orders. A method with structure_from starts from that ground state, whose runs its time leaves out, and so does one with relaxed_again_from, which then relaxes the crystal by its own method. Runs on elements and free atoms, which many crystals share, are mostly left out too. Machines differ, so like runs' times can differ severalfold. K-points are counted before symmetry."], "measured": [{"quantity": "enthalpy of formation", "value": -0.074, "conditions": "taken here to be of the form with space group Pm-3m", "source": "quoted by Ozoliņš et al., arXiv:cond-mat/9710225, 1997"}, {"quantity": "cohesive energy", "value": 3.65, "conditions": "as an enthalpy, which we made from the first enthalpy of formation above and the elements' measured enthalpies of atomisation at 298 K", "source": "for the elements, Cox et al., CODATA Key Values for Thermodynamics, 1989; Li, A Compendium of Geochemistry, 2000, Table I-2, mostly from the NBS tables of 1982", "remark": "Vibrations, and the free atoms' spin–orbit coupling, usually put such a value below the cohesive energy that is calculated without them, most of all with light or with heavy elements."}], "calculated": {"the local density approximation": [{"method": "LDA", "program": "our DFT code", "notes": ["Its PAW files were made for PBE, and in tests two programs' LDA formation energies typically differed by 0.01 eV per atom, and by 0.02 in oxides."], "values": {"formation energy": -0.042}, "minus_measured": {"formation energy": 0.032}, "volume_above_measured_percent": -5.4, "vCPU_hours": 0.036, "longest_run": "Our DFT code, LDA relaxation (4 atoms, 686 k-points, 4 steps): 9 s on 4 vCPUs (AMD EPYC)"}], "GGAs": [{"method": "AM05", "program": "VASP 6.6.1", "values": {"formation energy": -0.047}, "minus_measured": {"formation energy": 0.027}, "volume_above_measured_percent": -2.3}, {"method": "BLYP", "program": "our DFT code", "values": {"formation energy": -0.039}, "minus_measured": {"formation energy": 0.035}, "volume_above_measured_percent": 10.3, "vCPU_hours": 0.041, "longest_run": "Our DFT code, BLYP relaxation (4 atoms, 686 k-points, 7 steps): 12 s on 4 vCPUs (AMD EPYC)"}, {"method": "PBE", "program": "our DFT code", "values": {"formation energy": -0.04}, "minus_measured": {"formation energy": 0.034}, "volume_above_measured_percent": 3.3, "vCPU_hours": 0.033, "longest_run": "Our DFT code, PBE relaxation (4 atoms, 4,000 k-points, 3 steps): 13 s on 4 vCPUs (AMD EPYC)"}, {"method": "PBEsol", "program": "our DFT code", "values": {"formation energy": -0.043}, "minus_measured": {"formation energy": 0.031}, "volume_above_measured_percent": -2.2, "vCPU_hours": 0.038, "longest_run": "Our DFT code, PBEsol relaxation (4 atoms, 4,394 k-points, 4 steps): 17 s on 4 vCPUs (AMD EPYC)"}, {"method": "revPBE", "program": "our DFT code", "values": {"formation energy": -0.042}, "minus_measured": {"formation energy": 0.032}, "volume_above_measured_percent": 5.7, "vCPU_hours": 0.031, "longest_run": "Our DFT code, revPBE relaxation (4 atoms, 4,000 k-points, 3 steps): 11 s on 4 vCPUs (AMD EPYC)"}, {"method": "RPBE", "program": "our DFT code", "values": {"formation energy": -0.044}, "minus_measured": {"formation energy": 0.03}, "volume_above_measured_percent": 6.7, "vCPU_hours": 0.032, "longest_run": "Our DFT code, RPBE relaxation (4 atoms, 3,456 k-points, 3 steps): 8 s on 4 vCPUs (AMD EPYC)"}], "GGAs with dispersion forces": [{"method": "BEEF-vdW", "program": "VASP 6.6.1", "values": {"formation energy": -0.027}, "minus_measured": {"formation energy": 0.047}, "volume_above_measured_percent": 6.8}, {"method": "optB86b-vdW", "program": "VASP 6.6.1", "values": {"formation energy": -0.044}, "minus_measured": {"formation energy": 0.03}, "volume_above_measured_percent": 0.9}, {"method": "optB88-vdW", "program": "VASP 6.6.1", "values": {"formation energy": -0.044}, "minus_measured": {"formation energy": 0.03}, "volume_above_measured_percent": 3.5}, {"method": "PBE+D3", "program": "our DFT code", "values": {"formation energy": -0.032}, "minus_measured": {"formation energy": 0.042}, "volume_above_measured_percent": -1.7, "vCPU_hours": 0.039, "longest_run": "Our DFT code, PBE+D3 relaxation (4 atoms, 4,394 k-points, 4 steps): 12 s on 4 vCPUs (AMD EPYC)"}, {"method": "rev-vdW-DF2", "program": "VASP 6.6.1", "values": {"formation energy": -0.044}, "minus_measured": {"formation energy": 0.03}, "volume_above_measured_percent": 1.5}, {"method": "revPBE+D3", "program": "our DFT code", "values": {"formation energy": -0.024}, "minus_measured": {"formation energy": 0.05}, "volume_above_measured_percent": -4.0, "vCPU_hours": 0.066, "longest_run": "Our DFT code, revPBE+D3 relaxation (4 atoms, 4,394 k-points, 4 steps): 27 s on 4 vCPUs (Intel Xeon)"}, {"method": "rVV10", "program": "VASP 6.6.1", "values": {"formation energy": -0.024}, "minus_measured": {"formation energy": 0.05}, "volume_above_measured_percent": 5.6}, {"method": "vdW-DF-cx", "program": "VASP 6.6.1", "values": {"formation energy": -0.046}, "minus_measured": {"formation energy": 0.028}, "volume_above_measured_percent": -0.9}, {"method": "vdW-DF2", "program": "VASP 6.6.1", "values": {"formation energy": -0.023}, "minus_measured": {"formation energy": 0.051}, "volume_above_measured_percent": 15.4}, {"method": "vdW-DF3-opt2", "program": "VASP 6.6.1", "values": {"formation energy": -0.044}, "minus_measured": {"formation energy": 0.03}, "volume_above_measured_percent": 1.0}], "meta-GGAs": [{"method": "LAK", "program": "VASP 6.6.1", "values": {"formation energy": -0.029}, "minus_measured": {"formation energy": 0.045}, "volume_above_measured_percent": 6.4}, {"method": "MS2", "program": "VASP 6.6.1", "values": {"formation energy": -0.046}, "minus_measured": {"formation energy": 0.028}, "volume_above_measured_percent": -2.4}, {"method": "OFR2", "program": "VASP 6.6.1", "notes": ["In our tests this functional took one or more elements, which it isn't run on, to energies that seem too low by over 0.1 eV per atom. A compound could do the same."], "values": {"formation energy": -0.04}, "minus_measured": {"formation energy": 0.034}, "volume_above_measured_percent": -2.0}, {"method": "revTPSS", "program": "VASP 6.6.1", "notes": ["In our tests this functional took one or more elements, which it isn't run on, to energies that seem too low by over 0.1 eV per atom. A compound could do the same."], "values": {"formation energy": -0.031}, "minus_measured": {"formation energy": 0.043}, "volume_above_measured_percent": -2.5}, {"method": "r²SCAN", "program": "our DFT code", "values": {"formation energy": -0.041, "cohesive energy": 3.82}, "minus_measured": {"formation energy": 0.033, "cohesive energy": 0.17}, "volume_above_measured_percent": -0.4, "vCPU_hours": 0.061, "longest_run": "Our DFT code, r²SCAN relaxation (4 atoms, 4,394 k-points, 3 steps): 14 s on 4 vCPUs (AMD EPYC)"}, {"method": "r²SCAN", "program": "VASP 6.6.1", "values": {"formation energy": -0.04, "cohesive energy": 3.81}, "minus_measured": {"formation energy": 0.034, "cohesive energy": 0.16}, "volume_above_measured_percent": -0.6}, {"method": "r²SCAN+D3", "program": "our DFT code", "values": {"formation energy": -0.037}, "minus_measured": {"formation energy": 0.037}, "volume_above_measured_percent": -2.6, "vCPU_hours": 0.056, "longest_run": "Our DFT code, r²SCAN+D3 relaxation (4 atoms, 4,394 k-points, 3 steps): 13 s on 4 vCPUs (AMD EPYC)"}, {"method": "r²SCAN+D4", "program": "our DFT code", "values": {"formation energy": -0.034}, "minus_measured": {"formation energy": 0.04}, "volume_above_measured_percent": -1.6, "vCPU_hours": 0.066, "longest_run": "Our DFT code, r²SCAN+D4 relaxation (4 atoms, 4,394 k-points, 3 steps): 17 s on 4 vCPUs (AMD EPYC)"}, {"method": "r²SCAN+rVV10", "program": "our DFT code", "values": {"formation energy": -0.041, "cohesive energy": 4.09}, "minus_measured": {"formation energy": 0.033, "cohesive energy": 0.44}, "volume_above_measured_percent": -1.9, "vCPU_hours": 0.083, "longest_run": "Our DFT code, r²SCAN+rVV10 single point (4 atoms, 686 k-points, spin-polarised, light settings): 14 s on 4 vCPUs (AMD EPYC)"}, {"method": "SCAN", "program": "VASP 6.6.1", "values": {"formation energy": -0.087}, "minus_measured": {"formation energy": -0.013}, "volume_above_measured_percent": -2.1}, {"method": "r²SCAN+rVV10, corrected for spin–orbit coupling", "program": "our DFT code", "structure_from": "r²SCAN+rVV10", "spin_orbit_shift_from": {"formation energy": "r²SCAN+rVV10+SOC in our DFT code"}, "values": {"formation energy": -0.053}, "minus_measured": {"formation energy": 0.021}, "vCPU_hours": 0.067, "longest_run": "Our DFT code, r²SCAN+rVV10+SOC single point with density of states (4 atoms, 2,916 k-points): 15 s on 16 vCPUs (AMD EPYC)"}, {"method": "r²SCAN, corrected for spin–orbit coupling", "program": "our DFT code", "structure_from": "r²SCAN", "spin_orbit_shift_from": {"formation energy": "r²SCAN+SOC in our DFT code"}, "values": {"formation energy": -0.054}, "minus_measured": {"formation energy": 0.02}, "vCPU_hours": 0.062, "longest_run": "Our DFT code, r²SCAN+SOC single point with density of states (4 atoms, 2,916 k-points): 14 s on 16 vCPUs (AMD EPYC)"}], "hybrid functionals": [{"method": "B3LYP", "program": "our DFT code", "values": {"formation energy": -0.062}, "minus_measured": {"formation energy": 0.012}, "volume_above_measured_percent": 8.5, "vCPU_hours": 0.37, "longest_run": "Our DFT code, B3LYP relaxation (4 atoms, 500 k-points, 5 steps): 72 s on 16 vCPUs (AMD EPYC)"}, {"method": "HSE06", "program": "our DFT code", "values": {"formation energy": -0.071}, "minus_measured": {"formation energy": 0.003}, "volume_above_measured_percent": 2.5, "vCPU_hours": 0.49, "longest_run": "Our DFT code, HSE06 relaxation (4 atoms, 500 k-points, 4 steps): 91 s on 16 vCPUs (AMD EPYC)"}, {"method": "HSE06+D3", "program": "our DFT code", "values": {"formation energy": -0.062}, "minus_measured": {"formation energy": 0.012}, "volume_above_measured_percent": -3.7, "vCPU_hours": 0.73, "longest_run": "Our DFT code, HSE06+D3 relaxation (4 atoms, 500 k-points, 4 steps): 2.5 min on 16 vCPUs (AMD EPYC)"}, {"method": "HSEsol", "program": "our DFT code", "values": {"formation energy": -0.07}, "minus_measured": {"formation energy": 0.004}, "volume_above_measured_percent": -1.4, "vCPU_hours": 0.7, "longest_run": "Our DFT code, HSEsol relaxation (4 atoms, 500 k-points, 4 steps): 2.4 min on 16 vCPUs (Intel Xeon)"}, {"method": "PBE0", "program": "our DFT code", "values": {"formation energy": -0.068}, "minus_measured": {"formation energy": 0.006}, "volume_above_measured_percent": 2.4, "vCPU_hours": 0.48, "longest_run": "Our DFT code, PBE0 relaxation (4 atoms, 500 k-points, 4 steps): 96 s on 16 vCPUs (AMD EPYC)"}, {"method": "r²SCAN0", "program": "our DFT code", "values": {"formation energy": -0.076}, "minus_measured": {"formation energy": -0.002}, "volume_above_measured_percent": 0.2, "vCPU_hours": 0.45, "longest_run": "Our DFT code, r²SCAN0 relaxation (4 atoms, 500 k-points, 4 steps): 90 s on 16 vCPUs (Intel Xeon)"}, {"method": "r²SCANh", "program": "our DFT code", "values": {"formation energy": -0.056}, "minus_measured": {"formation energy": 0.018}, "volume_above_measured_percent": -0.3, "vCPU_hours": 0.75, "longest_run": "Our DFT code, r²SCANh relaxation (4 atoms, 500 k-points, 3 steps): 2.6 min on 16 vCPUs (Intel Xeon)"}, {"method": "HSE06, corrected for spin–orbit coupling", "program": "our DFT code", "structure_from": "HSE06", "spin_orbit_shift_from": {"formation energy": "r²SCAN+SOC in our DFT code"}, "values": {"formation energy": -0.082}, "minus_measured": {"formation energy": -0.008}, "vCPU_hours": 0.062, "longest_run": "Our DFT code, r²SCAN+SOC single point with density of states (4 atoms, 2,916 k-points): 14 s on 16 vCPUs (AMD EPYC)"}]}}